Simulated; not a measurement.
{"formula": "Cr2AlC", "space_group": "P6_3/mmc", "property": "stiffness", "units": {"bulk modulus": "GPa"}, "notes": ["Crystals usually soften as they warm, so a modulus that is measured at room temperature tends to lie below the true one at 0 K.", "The starting structure is a calculated one from the Materials Project, with 8 atoms in the primitive cell.", "Each ground state has the lowest of a few collinear magnetic orders, which needn't be the real crystal's.", "A method without structure_from relaxed the crystal itself. Its time sums all of its runs on this crystal, with any search of magnetic orders. A method with structure_from starts from that ground state, whose runs its time leaves out, and so does one with relaxed_again_from, which then relaxes the crystal by its own method. Runs on elements and free atoms, which many crystals share, are mostly left out too. Machines differ, so like runs' times can differ severalfold. K-points are counted before symmetry."], "measured": [{"quantity": "bulk modulus", "value": 165, "conditions": "by compression in a diamond-anvil cell", "source": "Manoun et al., Physical Review B, 2006"}], "calculated": {"learned potentials": [{"method": "PET-OMat, Reuss's bound at 300 K, on a structure that the potential relaxed and DFT didn't", "program": "the learned potential PET-OMat", "relaxed_again_from": "r²SCAN", "calculation": "quasi-harmonic phonons in a learned potential", "values": {"bulk modulus": 164}, "details": {"bulk modulus": "and 169.8 at 0 K without vibrations"}, "minus_measured": {"bulk modulus": -1}, "vCPU_hours": 0.17, "longest_run": "The learned potential PET-OMat, relaxation, and quasi-harmonic phonons in supercells (8-atom unit cell): 2.4 min on 4 vCPUs (Intel Xeon)"}], "the local density approximation": [{"method": "LDA", "program": "our DFT code", "structure_from": "LDA", "calculation": "small strains", "values": {"bulk modulus": 214}, "minus_measured": {"bulk modulus": 49}, "vCPU_hours": 0.49, "longest_run": "Our DFT code, LDA relaxation in a fixed cell for the elastic constants (8 atoms, 3,456 k-points, 4 steps): 59 s on 16 vCPUs (AMD EPYC)"}], "GGAs": [{"method": "AM05", "program": "VASP 6.6.1", "structure_from": "AM05", "calculation": "small strains", "values": {"bulk modulus": 205}, "minus_measured": {"bulk modulus": 40}}, {"method": "BLYP", "program": "our DFT code", "structure_from": "BLYP", "calculation": "small strains", "magnetic_order_of_its_ground_state": "antiferromagnetic", "values": {"bulk modulus": 154}, "minus_measured": {"bulk modulus": -11}, "vCPU_hours": 5.8, "longest_run": "Our DFT code, BLYP relaxation in a fixed cell for the elastic constants (16 atoms, 1,932 k-points, spin-polarised, 4 steps): 3.9 min on 16 vCPUs (AMD EPYC)"}, {"method": "PBE", "program": "our DFT code", "structure_from": "PBE", "calculation": "small strains", "magnetic_order_of_its_ground_state": "antiferromagnetic", "values": {"bulk modulus": 176}, "minus_measured": {"bulk modulus": 11}, "vCPU_hours": 5.6, "longest_run": "Our DFT code, PBE relaxation in a fixed cell for the elastic constants (16 atoms, 2,016 k-points, spin-polarised, 4 steps): 4.7 min on 16 vCPUs (AMD EPYC)"}, {"method": "PBEsol", "program": "our DFT code", "structure_from": "PBEsol", "calculation": "small strains", "values": {"bulk modulus": 203}, "minus_measured": {"bulk modulus": 38}, "vCPU_hours": 0.58, "longest_run": "Our DFT code, PBEsol relaxation in a fixed cell for the elastic constants (8 atoms, 3,456 k-points, 4 steps): 58 s on 16 vCPUs (Intel Xeon)"}, {"method": "PBEsol, Reuss's bound at 300 K, on the crystal relaxed again in that", "program": "Our DFT code; the learned potential PET-OMAD; the learned potential PET-MAD; the learned potential PET-OMat", "relaxed_again_from": "r²SCAN", "calculation": "quasi-harmonic phonons", "notes": ["Learned potentials only chose its wavevectors and screened its stability."], "values": {"bulk modulus": 193}, "details": {"bulk modulus": "and 200.5 at 0 K without vibrations"}, "minus_measured": {"bulk modulus": 28}, "vCPU_hours": 2.7, "longest_run": "Our DFT code, PBEsol single point (32 atoms, 96 k-points): 72 s on 16 vCPUs (Intel Xeon)"}, {"method": "revPBE", "program": "our DFT code", "structure_from": "revPBE", "calculation": "small strains", "magnetic_order_of_its_ground_state": "antiferromagnetic", "values": {"bulk modulus": 167}, "minus_measured": {"bulk modulus": 2}, "vCPU_hours": 4.6, "longest_run": "Our DFT code, revPBE relaxation in a fixed cell for the elastic constants (16 atoms, 2,016 k-points, spin-polarised, 4 steps): 4.5 min on 16 vCPUs (AMD EPYC)"}, {"method": "RPBE", "program": "our DFT code", "structure_from": "RPBE", "calculation": "small strains", "magnetic_order_of_its_ground_state": "antiferromagnetic", "values": {"bulk modulus": 164}, "minus_measured": {"bulk modulus": -1}, "vCPU_hours": 5.3, "longest_run": "Our DFT code, RPBE relaxation in a fixed cell for the elastic constants (16 atoms, 2,016 k-points, spin-polarised, 4 steps): 4.7 min on 16 vCPUs (AMD EPYC)"}], "GGAs with dispersion forces": [{"method": "BEEF-vdW", "program": "VASP 6.6.1", "structure_from": "BEEF-vdW", "calculation": "small strains", "magnetic_order_of_its_ground_state": "antiferromagnetic", "values": {"bulk modulus": 172}, "minus_measured": {"bulk modulus": 7}}, {"method": "optB86b-vdW", "program": "VASP 6.6.1", "structure_from": "optB86b-vdW", "calculation": "small strains", "magnetic_order_of_its_ground_state": "antiferromagnetic, undecided", "values": {"bulk modulus": 181}, "minus_measured": {"bulk modulus": 16}}, {"method": "optB88-vdW", "program": "VASP 6.6.1", "structure_from": "optB88-vdW", "calculation": "small strains", "magnetic_order_of_its_ground_state": "antiferromagnetic", "values": {"bulk modulus": 174}, "minus_measured": {"bulk modulus": 9}}, {"method": "PBE+D3", "program": "our DFT code", "structure_from": "PBE+D3", "calculation": "small strains", "magnetic_order_of_its_ground_state": "antiferromagnetic, undecided", "values": {"bulk modulus": 191}, "minus_measured": {"bulk modulus": 26}, "vCPU_hours": 5.1, "longest_run": "Our DFT code, PBE+D3 relaxation in a fixed cell for the elastic constants (16 atoms, 2,016 k-points, spin-polarised, 4 steps): 5.2 min on 16 vCPUs (Intel Xeon)"}, {"method": "rev-vdW-DF2", "program": "VASP 6.6.1", "structure_from": "rev-vdW-DF2", "calculation": "small strains", "magnetic_order_of_its_ground_state": "antiferromagnetic, undecided", "values": {"bulk modulus": 181}, "minus_measured": {"bulk modulus": 16}}, {"method": "revPBE+D3", "program": "our DFT code", "structure_from": "revPBE+D3", "calculation": "small strains", "magnetic_order_of_its_ground_state": "antiferromagnetic, undecided", "values": {"bulk modulus": 195}, "minus_measured": {"bulk modulus": 30}, "vCPU_hours": 6.9, "longest_run": "Our DFT code, revPBE+D3 relaxation in a fixed cell for the elastic constants (16 atoms, 2,016 k-points, spin-polarised, 4 steps): 5.4 min on 16 vCPUs (AMD EPYC)"}, {"method": "rVV10", "program": "VASP 6.6.1", "structure_from": "rVV10", "calculation": "small strains", "magnetic_order_of_its_ground_state": "antiferromagnetic", "values": {"bulk modulus": 175}, "minus_measured": {"bulk modulus": 10}}, {"method": "vdW-DF-cx", "program": "VASP 6.6.1", "structure_from": "vdW-DF-cx", "calculation": "small strains", "magnetic_order_of_its_ground_state": "antiferromagnetic, undecided", "values": {"bulk modulus": 186}, "minus_measured": {"bulk modulus": 21}}, {"method": "vdW-DF2", "program": "VASP 6.6.1", "structure_from": "vdW-DF2", "calculation": "small strains", "magnetic_order_of_its_ground_state": "antiferromagnetic", "values": {"bulk modulus": 151}, "minus_measured": {"bulk modulus": -14}}, {"method": "vdW-DF3-opt2", "program": "VASP 6.6.1", "structure_from": "vdW-DF3-opt2", "calculation": "small strains", "magnetic_order_of_its_ground_state": "antiferromagnetic, undecided", "values": {"bulk modulus": 183}, "minus_measured": {"bulk modulus": 18}}], "meta-GGAs": [{"method": "LAK", "program": "VASP 6.6.1", "structure_from": "LAK", "calculation": "small strains", "magnetic_order_of_its_ground_state": "antiferromagnetic", "values": {"bulk modulus": 134}, "minus_measured": {"bulk modulus": -31}}, {"method": "MS2", "program": "VASP 6.6.1", "structure_from": "MS2", "calculation": "small strains", "magnetic_order_of_its_ground_state": "antiferromagnetic", "notes": ["In our tests on magnetic metals, MS2's runs in VASP on one structure settled in states up to 0.17 eV per atom apart."], "values": {"bulk modulus": 169}, "minus_measured": {"bulk modulus": 4}}, {"method": "r²SCAN", "program": "our DFT code", "structure_from": "r²SCAN", "calculation": "small strains", "magnetic_order_of_its_ground_state": "antiferromagnetic", "values": {"bulk modulus": 167}, "minus_measured": {"bulk modulus": 2}, "vCPU_hours": 11, "longest_run": "Our DFT code, r²SCAN relaxation in a fixed cell for the elastic constants (16 atoms, 2,016 k-points, spin-polarised, 4 steps): 11 min on 16 vCPUs (Intel Xeon)"}, {"method": "r²SCAN", "program": "VASP 6.6.1", "structure_from": "r²SCAN", "calculation": "small strains", "magnetic_order_of_its_ground_state": "antiferromagnetic", "values": {"bulk modulus": 168}, "minus_measured": {"bulk modulus": 3}}, {"method": "r²SCAN+D3", "program": "our DFT code", "structure_from": "r²SCAN+D3", "calculation": "small strains", "magnetic_order_of_its_ground_state": "antiferromagnetic", "values": {"bulk modulus": 173}, "minus_measured": {"bulk modulus": 8}, "vCPU_hours": 12, "longest_run": "Our DFT code, r²SCAN+D3 relaxation in a fixed cell for the elastic constants (16 atoms, 2,016 k-points, spin-polarised, 5 steps): 11 min on 16 vCPUs (Intel Xeon)"}, {"method": "r²SCAN+D4", "program": "our DFT code", "structure_from": "r²SCAN+D4", "calculation": "small strains", "magnetic_order_of_its_ground_state": "antiferromagnetic", "values": {"bulk modulus": 171}, "minus_measured": {"bulk modulus": 6}, "vCPU_hours": 11, "longest_run": "Our DFT code, r²SCAN+D4 relaxation in a fixed cell for the elastic constants (16 atoms, 2,016 k-points, spin-polarised, 5 steps): 11 min on 16 vCPUs (Intel Xeon)"}, {"method": "r²SCAN+rVV10", "program": "our DFT code", "structure_from": "r²SCAN+rVV10", "calculation": "small strains", "magnetic_order_of_its_ground_state": "antiferromagnetic", "values": {"bulk modulus": 170}, "minus_measured": {"bulk modulus": 5}, "vCPU_hours": 19, "longest_run": "Our DFT code, r²SCAN+rVV10 relaxation in a fixed cell for the elastic constants (16 atoms, 2,016 k-points, spin-polarised, 4 steps): 19 min on 16 vCPUs (Intel Xeon)"}, {"method": "r²SCAN, Reuss's bound at 300 K", "program": "Our DFT code; the learned potential PET-OMat", "structure_from": "r²SCAN", "calculation": "quasi-harmonic phonons", "magnetic_order_of_its_ground_state": "antiferromagnetic", "notes": ["Learned potentials only chose its wavevectors and screened its stability."], "values": {"bulk modulus": 153}, "details": {"bulk modulus": "and 161.1 at 0 K without vibrations"}, "minus_measured": {"bulk modulus": -12}, "vCPU_hours": 6.5, "longest_run": "Our DFT code, r²SCAN single point (32 atoms, 72 k-points, spin-polarised): 3.1 min on 16 vCPUs (Intel Xeon)"}, {"method": "SCAN", "program": "VASP 6.6.1", "structure_from": "SCAN", "calculation": "small strains", "magnetic_order_of_its_ground_state": "antiferromagnetic", "values": {"bulk modulus": 171}, "minus_measured": {"bulk modulus": 6}}], "hybrid functionals": [{"method": "HSE06+D3", "program": "our DFT code", "structure_from": "HSE06+D3", "calculation": "small strains in HSE06", "magnetic_order_of_its_ground_state": "ferrimagnetic", "notes": ["Those differ slightly, which adds to the error of any difference between the runs, and can by itself fail a check."], "caution": "Some of these results are doubtful; see the notes after them.", "values": {"bulk modulus": 124}, "minus_measured": {"bulk modulus": -41}, "vCPU_hours": 49, "longest_run": "Our DFT code, HSE06+D3 relaxation in a fixed cell for the elastic constants (16 atoms, 32 k-points, spin-polarised, 7 steps): 20 min on 16 vCPUs (Intel Xeon)", "notes_on_the_results": {"notes": ["Our DFT code strained the relaxed crystal in HSE06+D3. Its largest moment is 2.04 μB. Its stresses are corrected for a coarse k-mesh by runs of r²SCAN+rVV10.", "r²SCAN has next to no gap there, so that correction is rough.", "The constants are rough, as the moments change abruptly under strain and the different strains' results disagree by up to 25 GPa.", "With 64 k-points on the coarse mesh in place of 32, the bulk and shear moduli are 105 and 118 GPa, and single strains' stiffnesses move by up to 24%."]}}, {"method": "HSEsol", "program": "our DFT code", "structure_from": "HSEsol", "calculation": "small strains in a hybrid", "magnetic_order_of_its_ground_state": "ferrimagnetic", "notes": ["Those differ slightly, which adds to the error of any difference between the runs, and can by itself fail a check."], "caution": "Some of these results are doubtful; see the notes after them.", "values": {"bulk modulus": 120}, "minus_measured": {"bulk modulus": -45}, "vCPU_hours": 43, "longest_run": "Our DFT code, HSEsol relaxation in a fixed cell for the elastic constants (16 atoms, 32 k-points, spin-polarised, 7 steps): 16 min on 16 vCPUs (Intel Xeon)", "notes_on_the_results": {"notes": ["Our DFT code strained the relaxed crystal in HSEsol. Its largest moment is 1.82 μB. Its stresses are corrected for a coarse k-mesh by runs of r²SCAN.", "r²SCAN has next to no gap there, so that correction is rough.", "With 64 k-points on the coarse mesh in place of 32, the bulk and shear moduli are 112 and 124 GPa, and single strains' stiffnesses move by up to 10%."]}}]}, "without_a_value": [{"methods": ["AFQMC on the volume, on r²SCAN in our DFT code"], "why": "Our set-up doesn't run it: As it's set up here, AFQMC walks closed shells at one k-point, so it takes only an insulator without moments, and this crystal isn't one."}, {"methods": ["small strains, on PBE+U in our DFT code"], "why": "Our set-up doesn't run it: It has no ground state to start from. PBE+U's Hubbard U and elements' energies were fitted to oxides, and don't hold in an alloy."}, {"methods": ["small strains in HSE06, on HSE06 in our DFT code"], "why": "It ran, and gave no value of this that we count. Its report says: There are no reliable elastic constants in HSE06. A strained cell lies 0.9 meV per atom higher than it would if its stress were linear in the strain, so the stresses give no reliable elastic constants. That can happen where a strain lets an open shell's orbitals or spins settle into another state, or where the crystal is near an instability."}, {"methods": ["small strains in a hybrid, on PBE0 in our DFT code"], "why": "It ran, and gave no value of this that we count. Its report says: There are no reliable elastic constants in PBE0. A strained cell lies 2.7 meV per atom lower than it would if its stress were linear in the strain, so the stresses give no reliable elastic constants. That can happen where a strain lets an open shell's orbitals or spins settle into another state, or where the crystal is near an instability."}, {"methods": ["small strains in a hybrid, on B3LYP in our DFT code"], "why": "It ran, and gave no value of this that we count. Its report says: There are no reliable elastic constants in B3LYP. A strained cell lies 5.9 meV per atom lower than it would if its stress were linear in the strain, so the stresses give no reliable elastic constants. That can happen where a strain lets an open shell's orbitals or spins settle into another state, or where the crystal is near an instability."}, {"methods": ["small strains in a hybrid, on r²SCANh in our DFT code"], "why": "It ran, and gave no value of this that we count. Its report says: There are no reliable elastic constants in r²SCANh. A strained cell lies 1.5 meV per atom lower than it would if its stress were linear in the strain, so the stresses give no reliable elastic constants. That can happen where a strain lets an open shell's orbitals or spins settle into another state, or where the crystal is near an instability."}, {"methods": ["small strains in a hybrid, on r²SCAN0 in our DFT code"], "why": "It ran, and gave no value of this that we count. Its report says: There are no reliable elastic constants in r²SCAN0. A strained cell lies 0.8 meV per atom lower than it would if its stress were linear in the strain, so the stresses give no reliable elastic constants. That can happen where a strain lets an open shell's orbitals or spins settle into another state, or where the crystal is near an instability."}, {"methods": ["quasi-harmonic phonons in a learned potential (potential: PET-MAD), on r²SCAN in our DFT code"], "why": "Our set-up doesn't run it: PET-MAD learned from calculations without spin."}, {"methods": ["quasi-harmonic phonons in a learned potential (potential: PET-OMAD), on r²SCAN in our DFT code"], "why": "Our set-up doesn't run it: PET-OMAD learned from calculations without spin."}, {"methods": ["the RPA on the bulk modulus, on r²SCAN in our DFT code"], "why": "Our set-up doesn't run it: As it's set up here, it takes no magnet with little or no gap. In our tests two programs' moduli differed by 10% for Ni and for FePt, and by 20% for Fe. That goes by its ground state in r²SCAN, and not by the real crystal."}, {"methods": ["small strains, on revTPSS in VASP", "small strains, on OFR2 in VASP"], "why": "It ran, and gave no value of this that we count. Its report says: Stiffness: no result. A strained cell's calculation didn't finish."}]}